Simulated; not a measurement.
{"formula": "Zr2Ni", "space_group": "I4/mcm", "property": "formation and cohesive energy", "units": {"formation energy": "eV per atom", "cohesive energy": "eV per atom"}, "notes": ["A measured enthalpy of formation is usually for about 298 K, and from the elements in their standard states. It includes zero-point motion and the heat that the compound and its elements take up from 0 K, which a calculated formation energy leaves out.", "The measured volume is a single paper's, mostly at room temperature, and other papers' can differ from it by 1 or 2%.", "Where a quantity has two measured values, the differences are from the first that is of the same thing as the calculation.", "The starting structure is a measured one from the Crystallography Open Database, with 6 atoms in the primitive cell.", "Each ground state has the lowest of a few collinear magnetic orders, which needn't be the real crystal's.", "A method without structure_from relaxed the crystal itself. Its time sums all of its runs on this crystal, with any search of magnetic orders. A method with structure_from starts from that ground state, whose runs its time leaves out, and so does one with relaxed_again_from, which then relaxes the crystal by its own method. Runs on elements and free atoms, which many crystals share, are mostly left out too. Machines differ, so like runs' times can differ severalfold. K-points are counted before symmetry."], "notes_on_several_methods": [{"methods": ["B3LYP", "HSE06", "HSE06+D3", "HSEsol", "PBE0", "r²SCAN0", "r²SCANh"], "note": "Elemental Ni's magnetic order and energy are in doubt, since its d orbitals have several states. In our tests in HSE06, a ferromagnet of lower symmetry lay 0.05 eV per atom below the cubic one that was compared."}], "measured": [{"quantity": "enthalpy of formation", "value": -0.323, "conditions": "by direct synthesis calorimetry, taken here to be of the form with space group I4/mcm", "source": "Guo and Kleppa, Journal of Alloys and Compounds, 1998"}, {"quantity": "enthalpy of formation", "value": -0.386, "conditions": "taken here to be of the form with space group I4/mcm", "source": "quoted by Du et al., Intermetallics, 2014"}, {"quantity": "cohesive energy", "value": 5.95, "conditions": "as an enthalpy, which we made from the first enthalpy of formation above and the elements' measured enthalpies of atomisation at 298 K", "source": "for the elements, McBride et al., NASA Glenn Coefficients for Calculating Thermodynamic Properties of Individual Species, 2002", "remark": "Vibrations, and the free atoms' spin–orbit coupling, usually put such a value below the cohesive energy that is calculated without them, most of all with light or with heavy elements."}], "calculated": {"learned potentials": [{"method": "MACE-MPA-0 (a learned potential that was trained on PBE), at its own relaxed structure and not DFT's", "program": "UPET 0.3.1; MACE 0.3.16; ASE 3.30", "values": {"formation energy": -0.327}, "minus_measured": {"formation energy": -0.004}, "vCPU_hours": 0.22, "longest_run": "The learned potentials MACE-MPA-0, PET-MAD, PET-OMat and PET-OMATPES, relaxation in each (1 atom): 26 s on 4 vCPUs (AMD EPYC)", "time_is_shared_with": ["PET-OMATPES", "PET-OMat"]}, {"method": "PET-OMat (a learned potential that was trained on PBE), at its own relaxed structure and not DFT's", "program": "UPET 0.3.1; MACE 0.3.16; ASE 3.30", "values": {"formation energy": -0.327}, "minus_measured": {"formation energy": -0.004}, "vCPU_hours": 0.22, "longest_run": "The learned potentials MACE-MPA-0, PET-MAD, PET-OMat and PET-OMATPES, relaxation in each (1 atom): 26 s on 4 vCPUs (AMD EPYC)", "time_is_shared_with": ["PET-OMATPES", "MACE-MPA-0"]}, {"method": "PET-OMATPES (a learned potential that was trained on r²SCAN), at its own relaxed structure and not DFT's", "program": "UPET 0.3.1; MACE 0.3.16; ASE 3.30", "values": {"formation energy": -0.307}, "minus_measured": {"formation energy": 0.016}, "vCPU_hours": 0.22, "longest_run": "The learned potentials MACE-MPA-0, PET-MAD, PET-OMat and PET-OMATPES, relaxation in each (1 atom): 26 s on 4 vCPUs (AMD EPYC)", "time_is_shared_with": ["PET-OMat", "MACE-MPA-0"]}], "the local density approximation": [{"method": "LDA", "program": "our DFT code", "notes": ["Its PAW files were made for PBE, and in tests two programs' LDA formation energies typically differed by 0.01 eV per atom, and by 0.02 in oxides."], "values": {"formation energy": -0.361}, "minus_measured": {"formation energy": -0.038}, "volume_above_measured_percent": -7.1, "magnetic_order": "none", "vCPU_hours": 0.73, "longest_run": "Our DFT code, LDA single point (6 atoms, 7×7×7 k-mesh, spin-polarised, light settings): 76 s on 4 vCPUs (AMD EPYC)"}], "GGAs": [{"method": "BLYP", "program": "our DFT code", "values": {"formation energy": -0.358}, "minus_measured": {"formation energy": -0.035}, "volume_above_measured_percent": 3.8, "magnetic_order": "none", "vCPU_hours": 0.85, "longest_run": "Our DFT code, BLYP single point (6 atoms, 7×7×7 k-mesh, spin-polarised, light settings): 1.9 min on 4 vCPUs (Intel Xeon)"}, {"method": "PBE", "program": "VASP 6.6.1", "values": {"formation energy": -0.339}, "minus_measured": {"formation energy": -0.016}, "volume_above_measured_percent": -0.1, "magnetic_order": "none"}, {"method": "PBE", "program": "our DFT code", "values": {"formation energy": -0.337}, "minus_measured": {"formation energy": -0.014}, "volume_above_measured_percent": 0.0, "magnetic_order": "none", "vCPU_hours": 0.94, "longest_run": "Our DFT code, PBE single point (6 atoms, 7×7×7 k-mesh, spin-polarised, light settings): 1.7 min on 4 vCPUs (Intel Xeon)"}, {"method": "PBEsol", "program": "our DFT code", "values": {"formation energy": -0.35}, "minus_measured": {"formation energy": -0.027}, "volume_above_measured_percent": -4.2, "magnetic_order": "none", "vCPU_hours": 0.77, "longest_run": "Our DFT code, PBEsol single point (12 atoms, 160 k-points, spin-polarised, light settings): 76 s on 4 vCPUs (Intel Xeon)"}, {"method": "PBEsol", "program": "VASP 6.6.1", "values": {"formation energy": -0.352}, "minus_measured": {"formation energy": -0.029}, "volume_above_measured_percent": -4.1, "magnetic_order": "none"}, {"method": "revPBE", "program": "our DFT code", "values": {"formation energy": -0.327}, "minus_measured": {"formation energy": -0.004}, "volume_above_measured_percent": 1.7, "magnetic_order": "none", "vCPU_hours": 0.78, "longest_run": "Our DFT code, revPBE single point (12 atoms, 160 k-points, spin-polarised, light settings): 2.0 min on 4 vCPUs (Intel Xeon)"}, {"method": "RPBE", "program": "our DFT code", "values": {"formation energy": -0.323}, "minus_measured": {"formation energy": 0.0}, "volume_above_measured_percent": 2.5, "magnetic_order": "none", "vCPU_hours": 0.86, "longest_run": "Our DFT code, RPBE single point (12 atoms, 160 k-points, spin-polarised, light settings): 1.9 min on 4 vCPUs (Intel Xeon)"}], "GGAs with dispersion forces": [{"method": "BEEF-vdW", "program": "VASP 6.6.1", "values": {"formation energy": -0.332}, "minus_measured": {"formation energy": -0.009}, "volume_above_measured_percent": 0.9, "magnetic_order": "none"}, {"method": "optB86b-vdW", "program": "VASP 6.6.1", "values": {"formation energy": -0.356}, "minus_measured": {"formation energy": -0.033}, "volume_above_measured_percent": -2.7, "magnetic_order": "none"}, {"method": "optB88-vdW", "program": "VASP 6.6.1", "values": {"formation energy": -0.365}, "minus_measured": {"formation energy": -0.042}, "volume_above_measured_percent": -1.1, "magnetic_order": "none"}, {"method": "PBE+D3", "program": "our DFT code", "values": {"formation energy": -0.351}, "minus_measured": {"formation energy": -0.028}, "volume_above_measured_percent": -4.0, "magnetic_order": "none", "vCPU_hours": 0.97, "longest_run": "Our DFT code, PBE+D3 single point (12 atoms, 160 k-points, spin-polarised, light settings): 2.0 min on 4 vCPUs (Intel Xeon)"}, {"method": "rev-vdW-DF2", "program": "VASP 6.6.1", "values": {"formation energy": -0.36}, "minus_measured": {"formation energy": -0.037}, "volume_above_measured_percent": -2.4, "magnetic_order": "none"}, {"method": "revPBE+D3", "program": "our DFT code", "values": {"formation energy": -0.349}, "minus_measured": {"formation energy": -0.026}, "volume_above_measured_percent": -5.5, "magnetic_order": "none", "vCPU_hours": 0.75, "longest_run": "Our DFT code, revPBE+D3 single point (12 atoms, 160 k-points, spin-polarised, light settings): 73 s on 4 vCPUs (Intel Xeon)"}, {"method": "rVV10", "program": "VASP 6.6.1", "values": {"formation energy": -0.334}, "minus_measured": {"formation energy": -0.011}, "volume_above_measured_percent": 1.6, "magnetic_order": "none"}, {"method": "vdW-DF-cx", "program": "VASP 6.6.1", "values": {"formation energy": -0.356}, "minus_measured": {"formation energy": -0.033}, "volume_above_measured_percent": -3.7, "magnetic_order": "none"}, {"method": "vdW-DF2", "program": "VASP 6.6.1", "values": {"formation energy": -0.351}, "minus_measured": {"formation energy": -0.028}, "volume_above_measured_percent": 6.2, "magnetic_order": "none"}, {"method": "vdW-DF3-opt2", "program": "VASP 6.6.1", "values": {"formation energy": -0.363}, "minus_measured": {"formation energy": -0.04}, "volume_above_measured_percent": -2.7, "magnetic_order": "none"}, {"method": "BEEF-vdW, with its ensemble's spread", "program": "VASP 6.6.1", "relaxed_again_from": "r²SCAN", "uncertainty_of_the_calculation": {"formation energy": 0.04}, "values": {"formation energy": -0.332}, "minus_measured": {"formation energy": -0.009}}], "meta-GGAs": [{"method": "LAK", "program": "VASP 6.6.1", "values": {"formation energy": -0.236}, "minus_measured": {"formation energy": 0.087}, "volume_above_measured_percent": 5.1, "magnetic_order": "none"}, {"method": "MS2", "program": "VASP 6.6.1", "values": {"formation energy": -0.312}, "minus_measured": {"formation energy": 0.011}, "volume_above_measured_percent": -2.2, "magnetic_order": "none"}, {"method": "revTPSS", "program": "VASP 6.6.1", "notes": ["In our tests this functional took one or more elements, which it isn't run on, to energies that seem too low by over 0.1 eV per atom. A compound could do the same."], "values": {"formation energy": -0.327}, "minus_measured": {"formation energy": -0.004}, "volume_above_measured_percent": -3.2, "magnetic_order": "none"}, {"method": "r²SCAN", "program": "our DFT code", "notes": ["Its formation energy is from ω-Zr (space group P6/mmm, lower in r²SCAN than its usual form) and ferromagnetic fcc Ni (space group Fm-3m)."], "values": {"formation energy": -0.305, "cohesive energy": 5.65}, "minus_measured": {"formation energy": 0.018, "cohesive energy": -0.3}, "volume_above_measured_percent": -0.9, "magnetic_order": "none", "vCPU_hours": 1.6, "longest_run": "Our DFT code, r²SCAN single point (6 atoms, 7×7×7 k-mesh, spin-polarised, light settings): 3.2 min on 4 vCPUs (Intel Xeon)"}, {"method": "r²SCAN", "program": "VASP 6.6.1", "notes": ["Its formation energy is from ω-Zr (space group P6/mmm, lower in r²SCAN than its usual form) and ferromagnetic fcc Ni (space group Fm-3m)."], "values": {"formation energy": -0.304, "cohesive energy": 5.63}, "minus_measured": {"formation energy": 0.019, "cohesive energy": -0.32}, "volume_above_measured_percent": -0.9, "magnetic_order": "none"}, {"method": "r²SCAN", "program": "ABINIT 10.8.3", "notes": ["Its formation energy is from ω-Zr (space group P6/mmm, lower in r²SCAN than its usual form) and ferromagnetic fcc Ni (space group Fm-3m)."], "values": {"formation energy": -0.311}, "minus_measured": {"formation energy": 0.012}, "volume_above_measured_percent": -0.8, "magnetic_order": "none"}, {"method": "r²SCAN+D3", "program": "our DFT code", "values": {"formation energy": -0.308}, "minus_measured": {"formation energy": 0.015}, "volume_above_measured_percent": -2.6, "magnetic_order": "none", "vCPU_hours": 1.6, "longest_run": "Our DFT code, r²SCAN+D3 single point (12 atoms, 160 k-points, spin-polarised, light settings): 3.4 min on 4 vCPUs (AMD EPYC)"}, {"method": "r²SCAN+D4", "program": "our DFT code", "values": {"formation energy": -0.293}, "minus_measured": {"formation energy": 0.03}, "volume_above_measured_percent": -1.4, "magnetic_order": "none", "vCPU_hours": 1.6, "longest_run": "Our DFT code, r²SCAN+D4 single point (12 atoms, 160 k-points, spin-polarised, light settings): 3.4 min on 4 vCPUs (Intel Xeon)"}, {"method": "r²SCAN+rVV10", "program": "our DFT code", "values": {"formation energy": -0.304, "cohesive energy": 5.93}, "minus_measured": {"formation energy": 0.019, "cohesive energy": -0.02}, "volume_above_measured_percent": -1.9, "magnetic_order": "none", "vCPU_hours": 1.4, "longest_run": "Our DFT code, r²SCAN+rVV10 single point (6 atoms, 7×7×7 k-mesh, spin-polarised, light settings): 2.6 min on 4 vCPUs (Intel Xeon)", "notes_on_the_results": {"notes": ["Its formation energy is from ω-Zr (space group P6/mmm, lower in r²SCAN+rVV10 than its usual form) and ferromagnetic fcc Ni (space group Fm-3m)."]}}, {"method": "r²SCAN-L", "program": "VASP 6.6.1", "notes": ["In our tests this functional took one or more elements, which it isn't run on, to energies that seem too low by over 0.1 eV per atom. A compound could do the same."], "values": {"formation energy": -0.314}, "minus_measured": {"formation energy": 0.009}, "volume_above_measured_percent": 0.0, "magnetic_order": "none"}], "hybrid functionals": [{"method": "B3LYP", "program": "our DFT code", "values": {"formation energy": -0.317}, "minus_measured": {"formation energy": 0.006}, "volume_above_measured_percent": 1.8, "magnetic_order": "none", "vCPU_hours": 2.9, "longest_run": "Our DFT code, r²SCAN single point (6 atoms, 7×7×7 k-mesh, spin-polarised, light settings): 3.2 min on 4 vCPUs (Intel Xeon)"}, {"method": "HSE06", "program": "our DFT code", "values": {"formation energy": -0.273}, "minus_measured": {"formation energy": 0.05}, "volume_above_measured_percent": -0.6, "magnetic_order": "ferromagnetic", "vCPU_hours": 6.5, "longest_run": "Our DFT code, HSE06 single point (6 atoms, 5×5×5 k-mesh, spin-polarised): 6.3 min on 16 vCPUs (AMD EPYC)", "notes_on_the_results": {"notes": ["Its formation energy is from hcp Zr (space group P6_3/mmc) and fcc Ni (space group Fm-3m, antiferromagnetic in the lowest state that our search found in HSE06, unlike the real metal)."]}}, {"method": "HSE06+D3", "program": "our DFT code", "values": {"formation energy": -0.302}, "minus_measured": {"formation energy": 0.021}, "volume_above_measured_percent": -6.5, "magnetic_order": "none", "vCPU_hours": 7.2, "longest_run": "Our DFT code, HSE06+D3 relaxation (6 atoms, 5×5×5 k-mesh, spin-polarised, 7 steps): 13 min on 16 vCPUs (AMD EPYC)"}, {"method": "HSEsol", "program": "our DFT code", "values": {"formation energy": -0.29}, "minus_measured": {"formation energy": 0.033}, "volume_above_measured_percent": -3.9, "magnetic_order": "none", "vCPU_hours": 7.7, "longest_run": "Our DFT code, HSEsol relaxation (6 atoms, 5×5×5 k-mesh, spin-polarised, 6 steps): 11 min on 16 vCPUs (AMD EPYC)"}, {"method": "PBE0", "program": "our DFT code", "values": {"formation energy": -0.26}, "minus_measured": {"formation energy": 0.063}, "volume_above_measured_percent": -1.2, "magnetic_order": "none", "vCPU_hours": 3.5, "longest_run": "Our DFT code, PBE0 relaxation (6 atoms, 5×5×5 k-mesh, 5 steps): 3.6 min on 16 vCPUs (AMD EPYC)", "notes_on_the_results": {"notes": ["Its formation energy is from hcp Zr (space group P6_3/mmc) and fcc Ni (space group Fm-3m, antiferromagnetic in the lowest state that our search found in PBE0, unlike the real metal)."]}}, {"method": "r²SCAN0", "program": "our DFT code", "values": {"formation energy": -0.208}, "minus_measured": {"formation energy": 0.115}, "volume_above_measured_percent": 0.6, "magnetic_order": "ferrimagnetic", "vCPU_hours": 8.9, "longest_run": "Our DFT code, r²SCAN0 relaxation (6 atoms, 5×5×5 k-mesh, spin-polarised, 6 steps): 12 min on 16 vCPUs (AMD EPYC)", "notes_on_the_results": {"notes": ["Its formation energy is from ω-Zr (space group P6/mmm; r²SCAN0 puts this form 18 meV per atom lower than hcp Zr) and fcc Ni (space group Fm-3m, antiferromagnetic in the lowest state that our search found in r²SCAN0, unlike the real metal)."]}}, {"method": "r²SCANh", "program": "our DFT code", "values": {"formation energy": -0.283}, "minus_measured": {"formation energy": 0.04}, "volume_above_measured_percent": -1.0, "magnetic_order": "none", "vCPU_hours": 3.7, "longest_run": "Our DFT code, r²SCANh relaxation (6 atoms, 5×5×5 k-mesh, 6 steps): 3.5 min on 16 vCPUs (AMD EPYC)"}], "the RPA": [{"method": "RPA", "program": "VASP 6.6.1", "structure_from": "r²SCAN", "qualified_as": {"formation energy": "from hcp Zr"}, "uncertainty_of_the_calculation": {"formation energy": 0.04, "cohesive energy": 0.27}, "notes": ["The RPA's orbitals, r²SCAN's and not PBEsol's, were chosen here partly because they matched measured energies and volumes slightly better, in tests that may have included this crystal."], "values": {"formation energy": -0.3, "cohesive energy": 5.68}, "minus_measured": {"formation energy": 0.02, "cohesive energy": -0.27}}]}, "without_a_value": [{"methods": ["PBE+U in our DFT code"], "why": "Our set-up doesn't run it: PBE+U's Hubbard U and elements' energies were fitted to oxides, and don't hold in an alloy."}, {"methods": ["AM05 in VASP", "OFR2 in VASP"], "why": "It gave no result. The electrons did not reach self-consistency."}, {"methods": ["SCAN in VASP"], "why": "Our set-up doesn't run it."}, {"methods": ["AFQMC on cohesion, on r²SCAN in our DFT code"], "why": "Our set-up doesn't run it: This set-up of AFQMC has no energy for a free atom of Ni."}, {"methods": ["diffusion Monte Carlo on cohesion, on r²SCAN in our DFT code"], "why": "Our set-up doesn't run it: As it's set up here, diffusion Monte Carlo takes only an insulator without moments, and this crystal isn't one."}]}